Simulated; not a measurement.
{"formula": "TbB4", "space_group": "P4/mbm", "property": "cell", "units": {"volume": "Å³ per atom", "a": "Å", "c": "Å"}, "notes": ["The measured volume is a single paper's, mostly at room temperature, and other papers' can differ from it by 1 or 2%.", "A calculated cell leaves out zero-point and thermal expansion, unless its method names them.", "The starting structure is a measured one from the Crystallography Open Database, with 20 atoms in the primitive cell.", "Our PAW files hold the 4f electrons of Tb in the core, as those of a trivalent ion, so its 4f moments and levels are left out unless a method treats that shell by name.", "A method without structure_from relaxed the crystal itself. Its time sums all of its runs on this crystal, with any search of magnetic orders. A method with structure_from starts from that ground state, whose runs its time leaves out, and so does one with relaxed_again_from, which then relaxes the crystal by its own method. Runs on elements and free atoms, which many crystals share, are mostly left out too. Machines differ, so like runs' times can differ severalfold. K-points are counted before symmetry."], "measured": [{"quantity": "volume", "value": 10.22, "conditions": "at an unlisted temperature", "source": "Elf et al., Solid State Communications, 1981; COD 1511519"}, {"quantity": "a", "value": 7.12, "conditions": "at an unlisted temperature", "source": "Elf et al., Solid State Communications, 1981; COD 1511519"}, {"quantity": "c", "value": 4.031, "conditions": "at an unlisted temperature", "source": "Elf et al., Solid State Communications, 1981; COD 1511519"}], "calculated": {"the local density approximation": [{"method": "LDA", "program": "our DFT code", "values": {"volume": 9.75, "a": 7.015, "c": 3.965}, "minus_measured": {"volume": -0.47, "a": -0.105, "c": -0.066}, "volume_above_measured_percent": -4.5, "vCPU_hours": 0.17, "longest_run": "Our DFT code, LDA single point (20 atoms, 48 k-points, spin-polarised): 19 s on 4 vCPUs (Intel Xeon)"}], "GGAs": [{"method": "AM05", "program": "VASP 6.6.1", "values": {"volume": 9.97, "a": 7.067, "c": 3.993}, "minus_measured": {"volume": -0.25, "a": -0.053, "c": -0.038}, "volume_above_measured_percent": -2.4}, {"method": "BLYP", "program": "our DFT code", "values": {"volume": 10.46, "a": 7.165, "c": 4.076}, "minus_measured": {"volume": 0.24, "a": 0.045, "c": 0.045}, "volume_above_measured_percent": 2.4, "vCPU_hours": 0.21, "longest_run": "Our DFT code, BLYP single point (20 atoms, 48 k-points, spin-polarised): 22 s on 4 vCPUs (Intel Xeon)"}, {"method": "PBE", "program": "our DFT code", "values": {"volume": 10.21, "a": 7.117, "c": 4.032}, "minus_measured": {"volume": -0.01, "a": -0.003, "c": 0.001}, "volume_above_measured_percent": 0.0, "vCPU_hours": 0.18, "longest_run": "Our DFT code, PBE single point (20 atoms, 48 k-points, spin-polarised): 29 s on 4 vCPUs (Intel Xeon)"}, {"method": "PBEsol", "program": "our DFT code", "values": {"volume": 10.0, "a": 7.073, "c": 3.998}, "minus_measured": {"volume": -0.22, "a": -0.047, "c": -0.033}, "volume_above_measured_percent": -2.1, "vCPU_hours": 0.18, "longest_run": "Our DFT code, PBEsol single point (20 atoms, 48 k-points, spin-polarised): 22 s on 4 vCPUs (Intel Xeon)"}, {"method": "revPBE", "program": "our DFT code", "values": {"volume": 10.37, "a": 7.152, "c": 4.054}, "minus_measured": {"volume": 0.15, "a": 0.032, "c": 0.023}, "volume_above_measured_percent": 1.5, "vCPU_hours": 0.22, "longest_run": "Our DFT code, revPBE single point (20 atoms, 48 k-points, spin-polarised): 21 s on 4 vCPUs (Intel Xeon)"}, {"method": "RPBE", "program": "our DFT code", "values": {"volume": 10.42, "a": 7.163, "c": 4.061}, "minus_measured": {"volume": 0.2, "a": 0.043, "c": 0.03}, "volume_above_measured_percent": 2.0, "vCPU_hours": 0.18, "longest_run": "Our DFT code, RPBE single point (20 atoms, 48 k-points, spin-polarised): 22 s on 4 vCPUs (Intel Xeon)"}], "GGAs with dispersion forces": [{"method": "BEEF-vdW", "program": "VASP 6.6.1", "values": {"volume": 10.2, "a": 7.113, "c": 4.031}, "minus_measured": {"volume": -0.02, "a": -0.007, "c": 0.0}, "volume_above_measured_percent": -0.2}, {"method": "optB86b-vdW", "program": "VASP 6.6.1", "values": {"volume": 10.14, "a": 7.103, "c": 4.02}, "minus_measured": {"volume": -0.08, "a": -0.017, "c": -0.011}, "volume_above_measured_percent": -0.7}, {"method": "optB88-vdW", "program": "VASP 6.6.1", "values": {"volume": 10.2, "a": 7.112, "c": 4.033}, "minus_measured": {"volume": -0.02, "a": -0.008, "c": 0.002}, "volume_above_measured_percent": -0.2}, {"method": "PBE+D3", "program": "our DFT code", "values": {"volume": 9.97, "a": 7.063, "c": 3.998}, "minus_measured": {"volume": -0.25, "a": -0.057, "c": -0.033}, "volume_above_measured_percent": -2.4, "vCPU_hours": 0.27, "longest_run": "Our DFT code, PBE+D3 single point with band energies (20 atoms, 216 k-points, bands at 138 k-points): 28 s on 16 vCPUs (Intel Xeon)"}, {"method": "rev-vdW-DF2", "program": "VASP 6.6.1", "values": {"volume": 10.11, "a": 7.095, "c": 4.017}, "minus_measured": {"volume": -0.11, "a": -0.025, "c": -0.014}, "volume_above_measured_percent": -1.0}, {"method": "revPBE+D3", "program": "our DFT code", "values": {"volume": 9.91, "a": 7.046, "c": 3.99}, "minus_measured": {"volume": -0.31, "a": -0.074, "c": -0.041}, "volume_above_measured_percent": -3.0, "vCPU_hours": 0.2, "longest_run": "Our DFT code, revPBE+D3 single point (20 atoms, 48 k-points, spin-polarised): 21 s on 4 vCPUs (Intel Xeon)"}, {"method": "rVV10", "program": "VASP 6.6.1", "values": {"volume": 10.28, "a": 7.127, "c": 4.047}, "minus_measured": {"volume": 0.06, "a": 0.007, "c": 0.016}, "volume_above_measured_percent": 0.6}, {"method": "vdW-DF-cx", "program": "VASP 6.6.1", "values": {"volume": 10.12, "a": 7.099, "c": 4.014}, "minus_measured": {"volume": -0.1, "a": -0.021, "c": -0.017}, "volume_above_measured_percent": -1.0}, {"method": "vdW-DF2", "program": "VASP 6.6.1", "values": {"volume": 10.52, "a": 7.175, "c": 4.087}, "minus_measured": {"volume": 0.3, "a": 0.055, "c": 0.056}, "volume_above_measured_percent": 3.0}, {"method": "vdW-DF3-opt2", "program": "VASP 6.6.1", "values": {"volume": 10.07, "a": 7.087, "c": 4.011}, "minus_measured": {"volume": -0.15, "a": -0.033, "c": -0.02}, "volume_above_measured_percent": -1.4}], "meta-GGAs": [{"method": "LAK", "program": "VASP 6.6.1", "values": {"volume": 10.28, "a": 7.13, "c": 4.043}, "minus_measured": {"volume": 0.06, "a": 0.01, "c": 0.012}, "volume_above_measured_percent": 0.6}, {"method": "MS2", "program": "VASP 6.6.1", "values": {"volume": 10.0, "a": 7.063, "c": 4.009}, "minus_measured": {"volume": -0.22, "a": -0.057, "c": -0.022}, "volume_above_measured_percent": -2.1}, {"method": "revTPSS", "program": "VASP 6.6.1", "values": {"volume": 10.02, "a": 7.078, "c": 4.001}, "minus_measured": {"volume": -0.2, "a": -0.042, "c": -0.03}, "volume_above_measured_percent": -1.9}, {"method": "r²SCAN", "program": "our DFT code", "values": {"volume": 10.17, "a": 7.11, "c": 4.025}, "minus_measured": {"volume": -0.05, "a": -0.01, "c": -0.006}, "volume_above_measured_percent": -0.4, "vCPU_hours": 0.25, "longest_run": "Our DFT code, r²SCAN single point (20 atoms, 160 k-points, spin-polarised, light settings): 38 s on 4 vCPUs (Intel Xeon)"}, {"method": "r²SCAN", "program": "VASP 6.6.1", "values": {"volume": 10.17, "a": 7.109, "c": 4.025}, "minus_measured": {"volume": -0.05, "a": -0.011, "c": -0.006}, "volume_above_measured_percent": -0.5}, {"method": "r²SCAN+D3", "program": "our DFT code", "values": {"volume": 10.06, "a": 7.085, "c": 4.008}, "minus_measured": {"volume": -0.16, "a": -0.035, "c": -0.023}, "volume_above_measured_percent": -1.5, "vCPU_hours": 0.24, "longest_run": "Our DFT code, r²SCAN+D3 single point (20 atoms, 48 k-points, spin-polarised): 34 s on 4 vCPUs (Intel Xeon)"}, {"method": "r²SCAN+D4", "program": "our DFT code", "values": {"volume": 10.08, "a": 7.091, "c": 4.011}, "minus_measured": {"volume": -0.14, "a": -0.029, "c": -0.02}, "volume_above_measured_percent": -1.3, "vCPU_hours": 0.38, "longest_run": "Our DFT code, r²SCAN+D4 single point (20 atoms, 48 k-points, spin-polarised): 35 s on 4 vCPUs (Intel Xeon)"}, {"method": "r²SCAN+rVV10", "program": "our DFT code", "values": {"volume": 10.13, "a": 7.1, "c": 4.017}, "minus_measured": {"volume": -0.09, "a": -0.02, "c": -0.014}, "volume_above_measured_percent": -0.9, "vCPU_hours": 0.36, "longest_run": "Our DFT code, r²SCAN+rVV10 single point with band energies (20 atoms, 216 k-points, bands at 115 k-points): 34 s on 16 vCPUs (Intel Xeon)"}, {"method": "SCAN", "program": "VASP 6.6.1", "values": {"volume": 10.05, "a": 7.078, "c": 4.014}, "minus_measured": {"volume": -0.17, "a": -0.042, "c": -0.017}, "volume_above_measured_percent": -1.6}], "hybrid functionals": [{"method": "B3LYP", "program": "our DFT code", "values": {"volume": 10.29, "a": 7.127, "c": 4.052}, "minus_measured": {"volume": 0.07, "a": 0.007, "c": 0.021}, "volume_above_measured_percent": 0.7, "vCPU_hours": 2.1, "longest_run": "Our DFT code, B3LYP relaxation (20 atoms, 54 k-points, 5 steps): 7.3 min on 16 vCPUs (Intel Xeon)"}, {"method": "HSE06", "program": "our DFT code", "values": {"volume": 10.1, "a": 7.092, "c": 4.018}, "minus_measured": {"volume": -0.12, "a": -0.028, "c": -0.013}, "volume_above_measured_percent": -1.1, "vCPU_hours": 1.1, "longest_run": "Our DFT code, HSE06 relaxation (20 atoms, 54 k-points, 6 steps): 3.5 min on 16 vCPUs (AMD EPYC)"}, {"method": "HSE06+D3", "program": "our DFT code", "values": {"volume": 9.81, "a": 7.024, "c": 3.976}, "minus_measured": {"volume": -0.41, "a": -0.096, "c": -0.055}, "volume_above_measured_percent": -4.0, "vCPU_hours": 2.7, "longest_run": "Our DFT code, HSE06+D3 relaxation (20 atoms, 54 k-points, 6 steps): 8.9 min on 16 vCPUs (Intel Xeon)"}, {"method": "HSEsol", "program": "our DFT code", "values": {"volume": 9.96, "a": 7.061, "c": 3.994}, "minus_measured": {"volume": -0.26, "a": -0.059, "c": -0.037}, "volume_above_measured_percent": -2.5, "vCPU_hours": 0.86, "longest_run": "Our DFT code, HSEsol relaxation (20 atoms, 54 k-points, 6 steps): 2.3 min on 16 vCPUs (AMD EPYC)"}, {"method": "PBE0", "program": "our DFT code", "values": {"volume": 10.1, "a": 7.089, "c": 4.018}, "minus_measured": {"volume": -0.12, "a": -0.031, "c": -0.013}, "volume_above_measured_percent": -1.2, "vCPU_hours": 2.1, "longest_run": "Our DFT code, PBE0 relaxation (20 atoms, 54 k-points, 5 steps): 7.2 min on 16 vCPUs (Intel Xeon)"}, {"method": "r²SCAN0", "program": "our DFT code", "values": {"volume": 10.09, "a": 7.09, "c": 4.015}, "minus_measured": {"volume": -0.13, "a": -0.03, "c": -0.016}, "volume_above_measured_percent": -1.2, "vCPU_hours": 2.7, "longest_run": "Our DFT code, r²SCAN0 relaxation (20 atoms, 54 k-points, 6 steps): 9.5 min on 16 vCPUs (Intel Xeon)"}, {"method": "r²SCANh", "program": "our DFT code", "values": {"volume": 10.14, "a": 7.101, "c": 4.022}, "minus_measured": {"volume": -0.08, "a": -0.019, "c": -0.009}, "volume_above_measured_percent": -0.8, "vCPU_hours": 2.5, "longest_run": "Our DFT code, r²SCANh relaxation (20 atoms, 54 k-points, 6 steps): 8.8 min on 16 vCPUs (Intel Xeon)"}]}, "without_a_value": [{"methods": ["OFR2 in VASP"], "why": "Our set-up doesn't run it."}]}